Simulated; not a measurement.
{"formula": "CoS2", "space_group": "Pa-3", "property": "cell", "units": {"volume": "Å³ per atom", "a": "Å"}, "notes": ["The measured volume is a single paper's, mostly at room temperature, and other papers' can differ from it by 1 or 2%.", "A calculated cell leaves out zero-point and thermal expansion, unless its method names them.", "The starting structure is a measured one from the Crystallography Open Database, with 12 atoms in the primitive cell.", "The ground states with a U are in PBE+U (U = 3.32 eV on Co).", "Each ground state has the lowest of a few collinear magnetic orders, which needn't be the real crystal's.", "A method without structure_from relaxed the crystal itself. Its time sums all of its runs on this crystal, with any search of magnetic orders. A method with structure_from starts from that ground state, whose runs its time leaves out, and so does one with relaxed_again_from, which then relaxes the crystal by its own method. Runs on elements and free atoms, which many crystals share, are mostly left out too. Machines differ, so like runs' times can differ severalfold. K-points are counted before symmetry."], "notes_on_several_methods": [{"methods": ["MACE-MPA-0 (a learned potential that was trained on PBE), at its own relaxed structure and not DFT's", "PET-OMat (a learned potential that was trained on PBE), at its own relaxed structure and not DFT's", "PET-OMATPES (a learned potential that was trained on r²SCAN), at its own relaxed structure and not DFT's", "AM05", "BLYP", "PBE", "PBEsol", "revPBE", "RPBE", "BEEF-vdW", "optB86b-vdW", "optB88-vdW", "PBE+D3", "rev-vdW-DF2", "revPBE+D3", "rVV10", "vdW-DF-cx", "vdW-DF2", "vdW-DF3-opt2", "LAK", "MS2", "OFR2", "revTPSS", "r²SCAN", "r²SCAN+D3", "r²SCAN+D4", "r²SCAN+rVV10", "r²SCAN-L", "r²SCAN, at 300 K with vibrations"], "note": "The ground state's runs didn't search the filling of the open d or f shell, so a state of lower energy, perhaps with a gap, may have been missed."}], "measured": [{"quantity": "volume", "value": 14.15, "conditions": "at an unlisted temperature", "source": "Nowack et al., Acta Crystallographica B, 1991; COD 9007682"}, {"quantity": "a", "value": 5.538, "conditions": "at an unlisted temperature", "source": "Nowack et al., Acta Crystallographica B, 1991; COD 9007682"}], "calculated": {"learned potentials": [{"method": "MACE-MPA-0 (a learned potential that was trained on PBE), at its own relaxed structure and not DFT's", "program": "UPET 0.3.1; MACE 0.3.16; ASE 3.30", "calculation": "a look by learned potentials", "values": {"volume": 13.55}, "minus_measured": {"volume": -0.6}, "vCPU_hours": 0.47, "longest_run": "The learned potentials MACE-MPA-0, PET-MAD, PET-OMat and PET-OMATPES, relaxation in each (32 atoms): 1.9 min on 4 vCPUs (AMD EPYC)", "time_is_shared_with": ["PET-OMATPES", "PET-OMat"]}, {"method": "PET-OMat (a learned potential that was trained on PBE), at its own relaxed structure and not DFT's", "program": "UPET 0.3.1; MACE 0.3.16; ASE 3.30", "calculation": "a look by learned potentials", "values": {"volume": 13.96}, "minus_measured": {"volume": -0.19}, "vCPU_hours": 0.47, "longest_run": "The learned potentials MACE-MPA-0, PET-MAD, PET-OMat and PET-OMATPES, relaxation in each (32 atoms): 1.9 min on 4 vCPUs (AMD EPYC)", "time_is_shared_with": ["PET-OMATPES", "MACE-MPA-0"]}, {"method": "PET-OMATPES (a learned potential that was trained on r²SCAN), at its own relaxed structure and not DFT's", "program": "UPET 0.3.1; MACE 0.3.16; ASE 3.30", "calculation": "a look by learned potentials", "values": {"volume": 14.08}, "minus_measured": {"volume": -0.07}, "vCPU_hours": 0.47, "longest_run": "The learned potentials MACE-MPA-0, PET-MAD, PET-OMat and PET-OMATPES, relaxation in each (32 atoms): 1.9 min on 4 vCPUs (AMD EPYC)", "time_is_shared_with": ["PET-OMat", "MACE-MPA-0"]}], "the local density approximation": [{"method": "LDA", "program": "our DFT code", "values": {"volume": 12.69, "a": 5.34}, "minus_measured": {"volume": -1.46, "a": -0.198}, "volume_above_measured_percent": -10.4, "magnetic_order": "none", "vCPU_hours": 2.4, "longest_run": "Our DFT code, LDA relaxation (12 atoms, 250 k-points, spin-polarised, 6 steps): 97 s on 16 vCPUs (AMD EPYC)"}], "GGAs": [{"method": "AM05", "program": "VASP 6.6.1", "values": {"volume": 12.96, "a": 5.377}, "minus_measured": {"volume": -1.19, "a": -0.161}, "volume_above_measured_percent": -8.5, "magnetic_order": "ferromagnetic"}, {"method": "BLYP", "program": "our DFT code", "values": {"volume": 15.12, "a": 5.661}, "minus_measured": {"volume": 0.97, "a": 0.123}, "volume_above_measured_percent": 6.8, "magnetic_order": "ferromagnetic", "vCPU_hours": 2.1, "longest_run": "Our DFT code, BLYP relaxation (24 atoms, 100 k-points, spin-polarised, 6 steps): 2.1 min on 16 vCPUs (AMD EPYC)"}, {"method": "PBE", "program": "VASP 6.6.1", "values": {"volume": 13.93, "a": 5.508}, "minus_measured": {"volume": -0.22, "a": -0.03}, "volume_above_measured_percent": -1.6, "magnetic_order": "ferromagnetic"}, {"method": "PBE", "program": "our DFT code", "values": {"volume": 13.92, "a": 5.507}, "minus_measured": {"volume": -0.23, "a": -0.031}, "volume_above_measured_percent": -1.7, "magnetic_order": "ferromagnetic", "vCPU_hours": 2.6, "longest_run": "Our DFT code, PBE relaxation (24 atoms, 144 k-points, spin-polarised, 6 steps): 3.3 min on 16 vCPUs (AMD EPYC)"}, {"method": "PBEsol", "program": "our DFT code", "values": {"volume": 13.11, "a": 5.398}, "minus_measured": {"volume": -1.04, "a": -0.14}, "volume_above_measured_percent": -7.4, "magnetic_order": "ferromagnetic", "vCPU_hours": 5.7, "longest_run": "Our DFT code, PBEsol relaxation (24 atoms, 432 k-points, spin-polarised, 6 steps): 4.2 min on 16 vCPUs (AMD EPYC)"}, {"method": "PBEsol", "program": "VASP 6.6.1", "values": {"volume": 13.14, "a": 5.403}, "minus_measured": {"volume": -1.01, "a": -0.135}, "volume_above_measured_percent": -7.2, "magnetic_order": "ferromagnetic"}, {"method": "revPBE", "program": "our DFT code", "values": {"volume": 14.23, "a": 5.548}, "minus_measured": {"volume": 0.08, "a": 0.01}, "volume_above_measured_percent": 0.6, "magnetic_order": "ferromagnetic", "vCPU_hours": 2.3, "longest_run": "Our DFT code, revPBE relaxation (24 atoms, 144 k-points, spin-polarised, 6 steps): 1.9 min on 16 vCPUs (AMD EPYC)"}, {"method": "RPBE", "program": "our DFT code", "values": {"volume": 14.36, "a": 5.565}, "minus_measured": {"volume": 0.21, "a": 0.027}, "volume_above_measured_percent": 1.5, "magnetic_order": "ferromagnetic", "vCPU_hours": 1.5, "longest_run": "Our DFT code, RPBE relaxation (12 atoms, 250 k-points, spin-polarised, 8 steps): 62 s on 16 vCPUs (Intel Xeon)"}], "GGAs with dispersion forces": [{"method": "BEEF-vdW", "program": "VASP 6.6.1", "values": {"volume": 14.33, "a": 5.561}, "minus_measured": {"volume": 0.18, "a": 0.023}, "volume_above_measured_percent": 1.3, "magnetic_order": "ferromagnetic"}, {"method": "optB86b-vdW", "program": "VASP 6.6.1", "values": {"volume": 13.69, "a": 5.476}, "minus_measured": {"volume": -0.46, "a": -0.062}, "volume_above_measured_percent": -3.3, "magnetic_order": "ferromagnetic"}, {"method": "optB88-vdW", "program": "VASP 6.6.1", "values": {"volume": 14.12, "a": 5.534}, "minus_measured": {"volume": -0.03, "a": -0.004}, "volume_above_measured_percent": -0.2, "magnetic_order": "ferromagnetic"}, {"method": "PBE+D3", "program": "our DFT code", "values": {"volume": 13.37, "a": 5.434}, "minus_measured": {"volume": -0.78, "a": -0.104}, "volume_above_measured_percent": -5.5, "magnetic_order": "ferromagnetic", "vCPU_hours": 2.5, "longest_run": "Our DFT code, PBE+D3 single point (24 atoms, 432 k-points, spin-polarised): 1.9 min on 16 vCPUs (Intel Xeon)"}, {"method": "rev-vdW-DF2", "program": "VASP 6.6.1", "values": {"volume": 13.71, "a": 5.48}, "minus_measured": {"volume": -0.44, "a": -0.058}, "volume_above_measured_percent": -3.1, "magnetic_order": "ferromagnetic"}, {"method": "revPBE+D3", "program": "our DFT code", "values": {"volume": 13.15, "a": 5.404}, "minus_measured": {"volume": -1.0, "a": -0.134}, "volume_above_measured_percent": -7.1, "magnetic_order": "ferromagnetic", "vCPU_hours": 3.6, "longest_run": "Our DFT code, revPBE+D3 relaxation (24 atoms, 144 k-points, spin-polarised, 9 steps): 4.3 min on 16 vCPUs (AMD EPYC)"}, {"method": "rVV10", "program": "VASP 6.6.1", "values": {"volume": 14.5, "a": 5.583}, "minus_measured": {"volume": 0.35, "a": 0.045}, "volume_above_measured_percent": 2.5, "magnetic_order": "ferromagnetic"}, {"method": "vdW-DF-cx", "program": "VASP 6.6.1", "values": {"volume": 13.38, "a": 5.435}, "minus_measured": {"volume": -0.77, "a": -0.103}, "volume_above_measured_percent": -5.5, "magnetic_order": "ferromagnetic"}, {"method": "vdW-DF2", "program": "VASP 6.6.1", "values": {"volume": 15.83, "a": 5.748}, "minus_measured": {"volume": 1.68, "a": 0.21}, "volume_above_measured_percent": 11.8, "magnetic_order": "ferromagnetic"}, {"method": "vdW-DF3-opt2", "program": "VASP 6.6.1", "values": {"volume": 13.61, "a": 5.466}, "minus_measured": {"volume": -0.54, "a": -0.072}, "volume_above_measured_percent": -3.8, "magnetic_order": "ferromagnetic"}], "meta-GGAs": [{"method": "MS2", "program": "VASP 6.6.1", "notes": ["In our tests on magnetic metals, MS2's runs in VASP on one structure settled in states up to 0.17 eV per atom apart."], "values": {"volume": 14.13, "a": 5.535}, "minus_measured": {"volume": -0.02, "a": -0.003}, "volume_above_measured_percent": -0.2, "magnetic_order": "ferromagnetic"}, {"method": "OFR2", "program": "VASP 6.6.1", "values": {"volume": 13.71, "a": 5.48}, "minus_measured": {"volume": -0.44, "a": -0.058}, "volume_above_measured_percent": -3.1, "magnetic_order": "ferromagnetic"}, {"method": "revTPSS", "program": "VASP 6.6.1", "values": {"volume": 13.67, "a": 5.474}, "minus_measured": {"volume": -0.48, "a": -0.064}, "volume_above_measured_percent": -3.4, "magnetic_order": "ferromagnetic"}, {"method": "r²SCAN", "program": "our DFT code", "values": {"volume": 14.07, "a": 5.527}, "minus_measured": {"volume": -0.08, "a": -0.011}, "volume_above_measured_percent": -0.6, "magnetic_order": "ferromagnetic", "vCPU_hours": 5.2, "longest_run": "Our DFT code, r²SCAN relaxation (24 atoms, 144 k-points, spin-polarised, 7 steps): 6.7 min on 16 vCPUs (AMD EPYC)"}, {"method": "r²SCAN", "program": "VASP 6.6.1", "values": {"volume": 14.08, "a": 5.528}, "minus_measured": {"volume": -0.07, "a": -0.01}, "volume_above_measured_percent": -0.6, "magnetic_order": "ferromagnetic"}, {"method": "r²SCAN", "program": "ABINIT 10.8.3", "values": {"volume": 14.11, "a": 5.533}, "minus_measured": {"volume": -0.04, "a": -0.005}, "volume_above_measured_percent": -0.3, "magnetic_order": "ferromagnetic"}, {"method": "r²SCAN+D3", "program": "our DFT code", "values": {"volume": 13.82, "a": 5.494}, "minus_measured": {"volume": -0.33, "a": -0.044}, "volume_above_measured_percent": -2.4, "magnetic_order": "ferromagnetic", "vCPU_hours": 4.5, "longest_run": "Our DFT code, r²SCAN+D3 relaxation (24 atoms, 144 k-points, spin-polarised, 7 steps): 7.8 min on 16 vCPUs (Intel Xeon)"}, {"method": "r²SCAN+D4", "program": "our DFT code", "values": {"volume": 13.89, "a": 5.504}, "minus_measured": {"volume": -0.26, "a": -0.034}, "volume_above_measured_percent": -1.8, "magnetic_order": "ferromagnetic", "vCPU_hours": 3.4, "longest_run": "Our DFT code, r²SCAN+D4 relaxation (24 atoms, 144 k-points, spin-polarised, 7 steps): 3.4 min on 16 vCPUs (AMD EPYC)"}, {"method": "r²SCAN+rVV10", "program": "our DFT code", "values": {"volume": 13.9, "a": 5.504}, "minus_measured": {"volume": -0.25, "a": -0.034}, "volume_above_measured_percent": -1.8, "magnetic_order": "ferromagnetic", "vCPU_hours": 3.2, "longest_run": "Our DFT code, r²SCAN+rVV10 relaxation (24 atoms, 144 k-points, spin-polarised, 7 steps): 2.9 min on 16 vCPUs (AMD EPYC)"}, {"method": "r²SCAN-L", "program": "VASP 6.6.1", "values": {"volume": 14.2, "a": 5.544}, "minus_measured": {"volume": 0.05, "a": 0.006}, "volume_above_measured_percent": 0.3, "magnetic_order": "ferromagnetic"}, {"method": "r²SCAN, at 300 K with vibrations", "program": "Our DFT code; the learned potential PET-OMat", "structure_from": "r²SCAN", "calculation": "quasi-harmonic phonons", "magnetic_order_of_its_ground_state": "ferromagnetic", "notes": ["Learned potentials only chose its wavevectors and screened its stability."], "values": {"volume": 14.25}, "details": {"volume": "and 14.07 without them"}, "minus_measured": {"volume": 0.1}, "vCPU_hours": 4.0, "longest_run": "Our DFT code, r²SCAN single point (24 atoms, 72 k-points, spin-polarised): 97 s on 16 vCPUs (AMD EPYC)"}], "functionals with a Hubbard U": [{"method": "PBE+U", "program": "our DFT code", "values": {"volume": 14.78, "a": 5.618}, "minus_measured": {"volume": 0.63, "a": 0.08}, "volume_above_measured_percent": 4.4, "magnetic_order": "ferromagnetic", "vCPU_hours": 6.3, "longest_run": "Our DFT code, PBE+U relaxation (24 atoms, 144 k-points, spin-polarised, 20 steps): 7.2 min on 16 vCPUs (AMD EPYC)"}], "hybrid functionals": [{"method": "B3LYP", "program": "our DFT code", "values": {"volume": 16.15}, "minus_measured": {"volume": 2.0}, "volume_above_measured_percent": 14.1, "magnetic_order": "ferromagnetic", "vCPU_hours": 31, "longest_run": "Our DFT code, B3LYP single point (12 atoms, 5×5×5 k-mesh, spin-polarised): 33 min on 16 vCPUs (Intel Xeon)"}, {"method": "HSE06", "program": "our DFT code", "values": {"volume": 14.8}, "minus_measured": {"volume": 0.65}, "volume_above_measured_percent": 4.6, "magnetic_order": "ferromagnetic", "vCPU_hours": 43, "longest_run": "Our DFT code, HSE06 relaxation (12 atoms, 5×5×5 k-mesh, spin-polarised, 9 steps): 44 min on 16 vCPUs (AMD EPYC)"}, {"method": "HSE06+D3", "program": "our DFT code", "values": {"volume": 13.98}, "minus_measured": {"volume": -0.17}, "volume_above_measured_percent": -1.2, "magnetic_order": "ferromagnetic, undecided", "vCPU_hours": 26, "longest_run": "Our DFT code, HSE06+D3 relaxation (12 atoms, 5×5×5 k-mesh, spin-polarised, 7 steps): 24 min on 16 vCPUs (AMD EPYC)"}, {"method": "HSEsol", "program": "our DFT code", "values": {"volume": 14.03}, "minus_measured": {"volume": -0.12}, "volume_above_measured_percent": -0.9, "magnetic_order": "ferromagnetic, undecided", "vCPU_hours": 24, "longest_run": "Our DFT code, HSEsol relaxation (12 atoms, 5×5×5 k-mesh, spin-polarised, 7 steps): 27 min on 16 vCPUs (AMD EPYC)"}, {"method": "PBE0", "program": "our DFT code", "values": {"volume": 14.83}, "minus_measured": {"volume": 0.68}, "volume_above_measured_percent": 4.7, "magnetic_order": "ferromagnetic", "vCPU_hours": 18, "longest_run": "Our DFT code, PBE0 single point (12 atoms, 5×5×5 k-mesh, spin-polarised): 10 min on 16 vCPUs (AMD EPYC)"}, {"method": "r²SCANh", "program": "our DFT code", "values": {"volume": 14.27, "a": 5.553}, "minus_measured": {"volume": 0.12, "a": 0.015}, "volume_above_measured_percent": 0.8, "magnetic_order": "ferromagnetic, undecided", "vCPU_hours": 14, "longest_run": "Our DFT code, r²SCANh single point (12 atoms, 5×5×5 k-mesh, spin-polarised): 10 min on 16 vCPUs (AMD EPYC)"}]}, "without_a_value": [{"methods": ["r²SCAN0 in our DFT code"], "why": "It gave no result. The electrons lost their state as the crystal relaxed in r²SCAN0."}, {"methods": ["SCAN in VASP"], "why": "Our set-up doesn't run it."}, {"methods": ["AFQMC on the volume, on r²SCAN in our DFT code"], "why": "Our set-up doesn't run it: As it's set up here, AFQMC walks closed shells at one k-point, so it takes only an insulator without moments, and this crystal isn't one."}], "notes_on_the_results": {"notes_on_several_methods": [{"methods": ["B3LYP", "HSE06", "HSE06+D3", "HSEsol", "PBE0"], "note": "Its relaxed structure has space group Pbca."}]}}